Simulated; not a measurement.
{"formula": "PbTe", "space_group": "Fm-3m", "property": "cell", "units": {"volume": "Å³ per atom", "a": "Å"}, "notes": ["The measured volume is a single paper's, mostly at room temperature, and other papers' can differ from it by 1 or 2%.", "A calculated cell leaves out zero-point and thermal expansion, unless its method names them.", "The starting structure is a measured one from the Crystallography Open Database, with 2 atoms in the primitive cell.", "A method without structure_from relaxed the crystal itself. Its time sums all of its runs on this crystal, with any search of magnetic orders. A method with structure_from starts from that ground state, whose runs its time leaves out, and so does one with relaxed_again_from, which then relaxes the crystal by its own method. Runs on elements and free atoms, which many crystals share, are mostly left out too. Machines differ, so like runs' times can differ severalfold. K-points are counted before symmetry."], "measured": [{"quantity": "volume", "value": 33.6, "conditions": "at 298 K", "source": "Noda et al., Acta Crystallographica C, 1987; COD 9011358"}, {"quantity": "a", "value": 6.454, "conditions": "at 298 K", "source": "Noda et al., Acta Crystallographica C, 1987; COD 9011358"}], "calculated": {"the local density approximation": [{"method": "LDA", "program": "our DFT code", "values": {"volume": 32.45, "a": 6.38}, "minus_measured": {"volume": -1.15, "a": -0.074}, "volume_above_measured_percent": -3.4, "vCPU_hours": 0.018, "longest_run": "Our DFT code, LDA single point (2 atoms, 8×8×8 k-mesh): 6 s on 4 vCPUs (Intel Xeon)"}], "GGAs": [{"method": "AM05", "program": "VASP 6.6.1", "values": {"volume": 33.8, "a": 6.467}, "minus_measured": {"volume": 0.2, "a": 0.013}, "volume_above_measured_percent": 0.6}, {"method": "BLYP", "program": "our DFT code", "values": {"volume": 38.21, "a": 6.736}, "minus_measured": {"volume": 4.61, "a": 0.282}, "volume_above_measured_percent": 13.7, "vCPU_hours": 0.03, "longest_run": "Our DFT code, BLYP relaxation (2 atoms, 8×8×8 k-mesh, 2 steps): 11 s on 4 vCPUs (Intel Xeon)"}, {"method": "PBE", "program": "VASP 6.6.1", "values": {"volume": 35.43, "a": 6.569}, "minus_measured": {"volume": 1.83, "a": 0.115}, "volume_above_measured_percent": 5.4}, {"method": "PBE", "program": "our DFT code", "values": {"volume": 35.44, "a": 6.569}, "minus_measured": {"volume": 1.84, "a": 0.115}, "volume_above_measured_percent": 5.5, "vCPU_hours": 0.0089, "longest_run": "Our DFT code, PBE single point (2 atoms, 5×5×5 k-mesh, spin-polarised): 2 s on 4 vCPUs (Intel Xeon)"}, {"method": "PBEsol", "program": "our DFT code", "values": {"volume": 33.42, "a": 6.442}, "minus_measured": {"volume": -0.18, "a": -0.012}, "volume_above_measured_percent": -0.5, "vCPU_hours": 0.016, "longest_run": "Our DFT code, PBEsol single point with band energies (2 atoms, 7×7×7 k-mesh, bands at 72 k-points): 5 s on 4 vCPUs (Intel Xeon)"}, {"method": "PBEsol", "program": "VASP 6.6.1", "values": {"volume": 33.45, "a": 6.444}, "minus_measured": {"volume": -0.15, "a": -0.01}, "volume_above_measured_percent": -0.5}, {"method": "revPBE", "program": "our DFT code", "values": {"volume": 36.43, "a": 6.63}, "minus_measured": {"volume": 2.83, "a": 0.176}, "volume_above_measured_percent": 8.4, "vCPU_hours": 0.032, "longest_run": "Our DFT code, revPBE relaxation (2 atoms, 8×8×8 k-mesh, 2 steps): 16 s on 4 vCPUs (Intel Xeon)"}, {"method": "RPBE", "program": "our DFT code", "values": {"volume": 36.84, "a": 6.655}, "minus_measured": {"volume": 3.24, "a": 0.201}, "volume_above_measured_percent": 9.6, "vCPU_hours": 0.021, "longest_run": "Our DFT code, RPBE relaxation (2 atoms, 5×5×5 k-mesh, 5 steps): 7 s on 4 vCPUs (Intel Xeon)"}, {"method": "PBEsol, at 300 K with vibrations, on the crystal relaxed again in that", "program": "Our DFT code; the learned potential PET-OMAD; the learned potential PET-MAD; the learned potential PET-OMat", "relaxed_again_from": "r²SCAN+rVV10", "calculation": "quasi-harmonic phonons", "notes": ["Learned potentials only chose its wavevectors and screened its stability."], "values": {"volume": 34.0}, "details": {"volume": "and 33.43 without them"}, "minus_measured": {"volume": 0.4}, "vCPU_hours": 4.3, "longest_run": "Our DFT code, PBEsol single point (12 atoms, 140 k-points, 531 eV cutoff): 68 s on 16 vCPUs (Intel Xeon)"}], "GGAs with dispersion forces": [{"method": "BEEF-vdW", "program": "VASP 6.6.1", "values": {"volume": 36.59, "a": 6.64}, "minus_measured": {"volume": 2.99, "a": 0.186}, "volume_above_measured_percent": 8.9}, {"method": "optB86b-vdW", "program": "VASP 6.6.1", "values": {"volume": 34.41, "a": 6.505}, "minus_measured": {"volume": 0.81, "a": 0.051}, "volume_above_measured_percent": 2.4}, {"method": "optB88-vdW", "program": "VASP 6.6.1", "values": {"volume": 35.21, "a": 6.555}, "minus_measured": {"volume": 1.61, "a": 0.101}, "volume_above_measured_percent": 4.8}, {"method": "PBE+D3", "program": "our DFT code", "values": {"volume": 33.85, "a": 6.47}, "minus_measured": {"volume": 0.25, "a": 0.016}, "volume_above_measured_percent": 0.7, "vCPU_hours": 0.01, "longest_run": "Our DFT code, PBE+D3 single point (2 atoms, 5×5×5 k-mesh, spin-polarised): 2 s on 4 vCPUs (Intel Xeon)"}, {"method": "rev-vdW-DF2", "program": "VASP 6.6.1", "values": {"volume": 34.61, "a": 6.518}, "minus_measured": {"volume": 1.01, "a": 0.064}, "volume_above_measured_percent": 3.0}, {"method": "revPBE+D3", "program": "our DFT code", "values": {"volume": 33.39, "a": 6.44}, "minus_measured": {"volume": -0.21, "a": -0.014}, "volume_above_measured_percent": -0.6, "vCPU_hours": 0.018, "longest_run": "Our DFT code, revPBE+D3 single point (2 atoms, 8×8×8 k-mesh): 5 s on 4 vCPUs (Intel Xeon)"}, {"method": "rVV10", "program": "VASP 6.6.1", "values": {"volume": 36.07, "a": 6.608}, "minus_measured": {"volume": 2.47, "a": 0.154}, "volume_above_measured_percent": 7.3}, {"method": "vdW-DF-cx", "program": "VASP 6.6.1", "values": {"volume": 33.78, "a": 6.465}, "minus_measured": {"volume": 0.18, "a": 0.011}, "volume_above_measured_percent": 0.5}, {"method": "vdW-DF2", "program": "VASP 6.6.1", "values": {"volume": 39.2, "a": 6.794}, "minus_measured": {"volume": 5.6, "a": 0.34}, "volume_above_measured_percent": 16.6}, {"method": "vdW-DF3-opt2", "program": "VASP 6.6.1", "values": {"volume": 34.4, "a": 6.504}, "minus_measured": {"volume": 0.8, "a": 0.05}, "volume_above_measured_percent": 2.4}], "meta-GGAs": [{"method": "LAK", "program": "VASP 6.6.1", "values": {"volume": 37.8, "a": 6.712}, "minus_measured": {"volume": 4.2, "a": 0.258}, "volume_above_measured_percent": 12.5}, {"method": "MS2", "program": "VASP 6.6.1", "values": {"volume": 33.45, "a": 6.444}, "minus_measured": {"volume": -0.15, "a": -0.01}, "volume_above_measured_percent": -0.5}, {"method": "OFR2", "program": "VASP 6.6.1", "values": {"volume": 33.65, "a": 6.457}, "minus_measured": {"volume": 0.05, "a": 0.003}, "volume_above_measured_percent": 0.1}, {"method": "revTPSS", "program": "VASP 6.6.1", "values": {"volume": 34.34, "a": 6.5}, "minus_measured": {"volume": 0.74, "a": 0.046}, "volume_above_measured_percent": 2.2}, {"method": "r²SCAN", "program": "our DFT code", "values": {"volume": 34.9, "a": 6.536}, "minus_measured": {"volume": 1.3, "a": 0.082}, "volume_above_measured_percent": 3.9, "vCPU_hours": 0.016, "longest_run": "Our DFT code, r²SCAN relaxation (2 atoms, 5×5×5 k-mesh, 4 steps): 5 s on 4 vCPUs (Intel Xeon)"}, {"method": "r²SCAN", "program": "VASP 6.6.1", "values": {"volume": 34.93, "a": 6.538}, "minus_measured": {"volume": 1.33, "a": 0.084}, "volume_above_measured_percent": 4.0}, {"method": "r²SCAN", "program": "ABINIT 10.8.3", "values": {"volume": 34.97, "a": 6.54}, "minus_measured": {"volume": 1.37, "a": 0.086}, "volume_above_measured_percent": 4.1}, {"method": "r²SCAN+D3", "program": "our DFT code", "values": {"volume": 34.22, "a": 6.493}, "minus_measured": {"volume": 0.62, "a": 0.039}, "volume_above_measured_percent": 1.8, "vCPU_hours": 0.021, "longest_run": "Our DFT code, r²SCAN+D3 single point with band energies (2 atoms, 5×5×5 k-mesh, bands at 47 k-points): 5 s on 4 vCPUs (Intel Xeon)"}, {"method": "r²SCAN+D4", "program": "our DFT code", "values": {"volume": 34.47, "a": 6.509}, "minus_measured": {"volume": 0.87, "a": 0.055}, "volume_above_measured_percent": 2.6, "vCPU_hours": 0.029, "longest_run": "Our DFT code, r²SCAN+D4 single point (2 atoms, 8×8×8 k-mesh): 9 s on 4 vCPUs (Intel Xeon)"}, {"method": "r²SCAN+rVV10", "program": "our DFT code", "values": {"volume": 34.2, "a": 6.492}, "minus_measured": {"volume": 0.6, "a": 0.038}, "volume_above_measured_percent": 1.8, "vCPU_hours": 0.042, "longest_run": "Our DFT code, r²SCAN+rVV10 relaxation (2 atoms, 5×5×5 k-mesh, 5 steps): 10 s on 4 vCPUs (Intel Xeon)"}, {"method": "r²SCAN-L", "program": "VASP 6.6.1", "values": {"volume": 35.23, "a": 6.556}, "minus_measured": {"volume": 1.63, "a": 0.102}, "volume_above_measured_percent": 4.8}, {"method": "SCAN", "program": "VASP 6.6.1", "values": {"volume": 34.24, "a": 6.494}, "minus_measured": {"volume": 0.64, "a": 0.04}, "volume_above_measured_percent": 1.9}, {"method": "r²SCAN+rVV10, at 300 K with vibrations", "program": "Our DFT code; the learned potential PET-OMAD; the learned potential PET-MAD; the learned potential PET-OMat", "structure_from": "r²SCAN+rVV10", "calculation": "quasi-harmonic phonons", "notes": ["Learned potentials only chose its wavevectors and screened its stability."], "values": {"volume": 34.83}, "details": {"volume": "and 34.20 without them"}, "minus_measured": {"volume": 1.23}, "vCPU_hours": 22, "longest_run": "Our DFT code, r²SCAN+rVV10 single point (12 atoms, 72 k-points): 4.0 min on 16 vCPUs (Intel Xeon)"}], "hybrid functionals": [{"method": "B3LYP", "program": "our DFT code", "values": {"volume": 37.04, "a": 6.667}, "minus_measured": {"volume": 3.44, "a": 0.213}, "volume_above_measured_percent": 10.2, "vCPU_hours": 0.14, "longest_run": "Our DFT code, B3LYP single point with band energies (2 atoms, 6×6×6 k-mesh, bands at 1 k-point): 15 s on 16 vCPUs (Intel Xeon)"}, {"method": "HSE06", "program": "our DFT code", "values": {"volume": 34.55, "a": 6.514}, "minus_measured": {"volume": 0.95, "a": 0.06}, "volume_above_measured_percent": 2.8, "vCPU_hours": 0.12, "longest_run": "Our DFT code, HSE06 single point with band energies (2 atoms, 6×6×6 k-mesh, bands at 1 k-point): 11 s on 16 vCPUs (Intel Xeon)"}, {"method": "HSE06", "program": "VASP 6.6.1", "values": {"volume": 34.61, "a": 6.518}, "minus_measured": {"volume": 1.01, "a": 0.064}, "volume_above_measured_percent": 3.0}, {"method": "HSE06+D3", "program": "our DFT code", "values": {"volume": 32.68, "a": 6.394}, "minus_measured": {"volume": -0.92, "a": -0.06}, "volume_above_measured_percent": -2.8, "vCPU_hours": 0.21, "longest_run": "Our DFT code, HSE06 single point with band energies (2 atoms, 6×6×6 k-mesh, bands at 1 k-point): 22 s on 16 vCPUs (Intel Xeon)"}, {"method": "HSEsol", "program": "our DFT code", "values": {"volume": 33.4, "a": 6.441}, "minus_measured": {"volume": -0.2, "a": -0.013}, "volume_above_measured_percent": -0.6, "vCPU_hours": 0.18, "longest_run": "Our DFT code, HSEsol single point with band energies (2 atoms, 6×6×6 k-mesh, bands at 1 k-point): 21 s on 16 vCPUs (Intel Xeon)"}, {"method": "PBE0", "program": "our DFT code", "values": {"volume": 34.57, "a": 6.515}, "minus_measured": {"volume": 0.97, "a": 0.061}, "volume_above_measured_percent": 2.9, "vCPU_hours": 0.1, "longest_run": "Our DFT code, PBE0 relaxation (2 atoms, 4×4×4 k-mesh, 3 steps): 9 s on 16 vCPUs (Intel Xeon)"}, {"method": "r²SCAN0", "program": "our DFT code", "values": {"volume": 34.5, "a": 6.511}, "minus_measured": {"volume": 0.9, "a": 0.057}, "volume_above_measured_percent": 2.7, "vCPU_hours": 0.21, "longest_run": "Our DFT code, r²SCAN0 single point with band energies (2 atoms, 6×6×6 k-mesh, bands at 1 k-point): 29 s on 16 vCPUs (Intel Xeon)"}, {"method": "r²SCANh", "program": "our DFT code", "values": {"volume": 34.69, "a": 6.523}, "minus_measured": {"volume": 1.09, "a": 0.069}, "volume_above_measured_percent": 3.2, "vCPU_hours": 0.15, "longest_run": "Our DFT code, r²SCANh single point with band energies (2 atoms, 6×6×6 k-mesh, bands at 1 k-point): 22 s on 16 vCPUs (Intel Xeon)"}], "quantum Monte Carlo and coupled clusters": [{"method": "AFQMC", "program": "Our DFT code; VASP 6.6.1", "structure_from": "r²SCAN+rVV10", "calculation": "AFQMC on the volume", "qualified_as": {"volume": "in a supercell of 8 atoms, carried to the infinite crystal by the RPA"}, "uncertainty_of_the_calculation": {"volume": 0.36}, "notes": ["Our DFT code calculated the energy by auxiliary-field quantum Monte Carlo (AFQMC) at 30.94, 34.20 and 37.79 Å³ per atom, in a supercell of 8 atoms at one k-point, with a basis made from PBEsol's orbitals. VASP carried it to the infinite crystal by the random-phase approximation (RPA) on Hartree–Fock orbitals."], "values": {"volume": 33.67}, "minus_measured": {"volume": 0.07}}]}}